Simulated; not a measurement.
{"formula": "Na2Ti6O13", "space_group": "C2/m", "property": "cell", "units": {"volume": "Å³ per atom", "a": "Å", "b": "Å", "c": "Å", "β": "degrees"}, "notes": ["The measured volume is a single paper's, mostly at room temperature, and other papers' can differ from it by 1 or 2%.", "A calculated cell leaves out zero-point and thermal expansion, unless its method names them.", "The starting structure is a measured one from the Crystallography Open Database, with 21 atoms in the primitive cell.", "The measured cell has been carried to the calculated one's setting, which needn't be its paper's.", "A method without structure_from relaxed the crystal itself. Its time sums all of its runs on this crystal, with any search of magnetic orders. A method with structure_from starts from that ground state, whose runs its time leaves out, and so does one with relaxed_again_from, which then relaxes the crystal by its own method. Runs on elements and free atoms, which many crystals share, are mostly left out too. Machines differ, so like runs' times can differ severalfold. K-points are counted before symmetry."], "measured": [{"quantity": "volume", "value": 12.2, "conditions": "at an unlisted temperature", "source": "Kataoka et al., Chemistry of Materials, 2011; COD 4000748"}, {"quantity": "a", "value": 15.11, "conditions": "at an unlisted temperature", "source": "Kataoka et al., Chemistry of Materials, 2011; COD 4000748"}, {"quantity": "b", "value": 3.744, "conditions": "at an unlisted temperature", "source": "Kataoka et al., Chemistry of Materials, 2011; COD 4000748"}, {"quantity": "c", "value": 9.169, "conditions": "at an unlisted temperature", "source": "Kataoka et al., Chemistry of Materials, 2011; COD 4000748"}, {"quantity": "β", "value": 98.98, "conditions": "at an unlisted temperature", "source": "Kataoka et al., Chemistry of Materials, 2011; COD 4000748"}], "calculated": {"the local density approximation": [{"method": "LDA", "program": "our DFT code", "values": {"volume": 11.72, "a": 14.839, "b": 3.691, "c": 9.084, "β": 98.41}, "minus_measured": {"volume": -0.48, "a": -0.271, "b": -0.053, "c": -0.085, "β": -0.57}, "volume_above_measured_percent": -3.9, "vCPU_hours": 0.13, "longest_run": "Our DFT code, LDA single point (21 atoms, 160 k-points): 16 s on 4 vCPUs (AMD EPYC)"}], "GGAs": [{"method": "AM05", "program": "VASP 6.6.1", "values": {"volume": 12.17, "a": 15.126, "b": 3.73, "c": 9.174, "β": 99.08}, "minus_measured": {"volume": -0.03, "a": 0.016, "b": -0.014, "c": 0.005, "β": 0.1}, "volume_above_measured_percent": -0.2}, {"method": "BLYP", "program": "our DFT code", "values": {"volume": 12.8, "a": 15.411, "b": 3.764, "c": 9.388, "β": 99.15}, "minus_measured": {"volume": 0.6, "a": 0.301, "b": 0.02, "c": 0.219, "β": 0.17}, "volume_above_measured_percent": 4.9, "vCPU_hours": 0.12, "longest_run": "Our DFT code, BLYP single point (21 atoms, 48 k-points, spin-polarised): 18 s on 4 vCPUs (AMD EPYC)"}, {"method": "PBE", "program": "VASP 6.6.1", "values": {"volume": 12.49, "a": 15.259, "b": 3.753, "c": 9.278, "β": 99.14}, "minus_measured": {"volume": 0.29, "a": 0.149, "b": 0.009, "c": 0.109, "β": 0.16}, "volume_above_measured_percent": 2.4}, {"method": "PBE", "program": "our DFT code", "values": {"volume": 12.5, "a": 15.265, "b": 3.752, "c": 9.284, "β": 99.23}, "minus_measured": {"volume": 0.3, "a": 0.155, "b": 0.008, "c": 0.115, "β": 0.25}, "volume_above_measured_percent": 2.4, "vCPU_hours": 0.11, "longest_run": "Our DFT code, PBE single point (21 atoms, 48 k-points, spin-polarised): 15 s on 4 vCPUs (AMD EPYC)"}, {"method": "PBEsol", "program": "our DFT code", "values": {"volume": 12.11, "a": 15.071, "b": 3.727, "c": 9.168, "β": 98.99}, "minus_measured": {"volume": -0.09, "a": -0.039, "b": -0.017, "c": -0.001, "β": 0.01}, "volume_above_measured_percent": -0.7, "vCPU_hours": 0.12, "longest_run": "Our DFT code, PBEsol single point (21 atoms, 150 k-points): 17 s on 4 vCPUs (AMD EPYC)"}, {"method": "PBEsol", "program": "VASP 6.6.1", "values": {"volume": 12.1, "a": 15.062, "b": 3.726, "c": 9.166, "β": 98.89}, "minus_measured": {"volume": -0.1, "a": -0.048, "b": -0.018, "c": -0.003, "β": -0.09}, "volume_above_measured_percent": -0.8}, {"method": "revPBE", "program": "our DFT code", "values": {"volume": 12.77, "a": 15.428, "b": 3.774, "c": 9.346, "β": 99.63}, "minus_measured": {"volume": 0.57, "a": 0.318, "b": 0.03, "c": 0.177, "β": 0.65}, "volume_above_measured_percent": 4.7, "vCPU_hours": 0.11, "longest_run": "Our DFT code, revPBE single point (21 atoms, 144 k-points): 17 s on 4 vCPUs (AMD EPYC)"}, {"method": "RPBE", "program": "our DFT code", "values": {"volume": 12.85, "a": 15.463, "b": 3.777, "c": 9.373, "β": 99.7}, "minus_measured": {"volume": 0.65, "a": 0.353, "b": 0.033, "c": 0.204, "β": 0.72}, "volume_above_measured_percent": 5.3, "vCPU_hours": 0.13, "longest_run": "Our DFT code, RPBE single point (21 atoms, 144 k-points): 18 s on 4 vCPUs (AMD EPYC)"}], "GGAs with dispersion forces": [{"method": "BEEF-vdW", "program": "VASP 6.6.1", "values": {"volume": 12.57, "a": 15.297, "b": 3.749, "c": 9.329, "β": 99.33}, "minus_measured": {"volume": 0.37, "a": 0.187, "b": 0.005, "c": 0.16, "β": 0.35}, "volume_above_measured_percent": 3.0}, {"method": "optB86b-vdW", "program": "VASP 6.6.1", "values": {"volume": 12.23, "a": 15.098, "b": 3.74, "c": 9.207, "β": 98.8}, "minus_measured": {"volume": 0.03, "a": -0.012, "b": -0.004, "c": 0.038, "β": -0.18}, "volume_above_measured_percent": 0.3}, {"method": "optB88-vdW", "program": "VASP 6.6.1", "values": {"volume": 12.31, "a": 15.128, "b": 3.742, "c": 9.245, "β": 98.82}, "minus_measured": {"volume": 0.11, "a": 0.018, "b": -0.002, "c": 0.076, "β": -0.16}, "volume_above_measured_percent": 0.9}, {"method": "PBE+D3", "program": "our DFT code", "values": {"volume": 12.2, "a": 15.067, "b": 3.733, "c": 9.224, "β": 98.92}, "minus_measured": {"volume": 0.0, "a": -0.043, "b": -0.011, "c": 0.055, "β": -0.06}, "volume_above_measured_percent": 0.0, "vCPU_hours": 0.15, "longest_run": "Our DFT code, PBE+D3 single point (21 atoms, 150 k-points): 17 s on 4 vCPUs (AMD EPYC)"}, {"method": "rev-vdW-DF2", "program": "VASP 6.6.1", "values": {"volume": 12.27, "a": 15.125, "b": 3.739, "c": 9.221, "β": 98.83}, "minus_measured": {"volume": 0.07, "a": 0.015, "b": -0.005, "c": 0.052, "β": -0.15}, "volume_above_measured_percent": 0.6}, {"method": "revPBE+D3", "program": "our DFT code", "values": {"volume": 12.2, "a": 15.048, "b": 3.739, "c": 9.221, "β": 99.01}, "minus_measured": {"volume": 0.0, "a": -0.062, "b": -0.005, "c": 0.052, "β": 0.03}, "volume_above_measured_percent": 0.0, "vCPU_hours": 0.11, "longest_run": "Our DFT code, revPBE+D3 single point with band energies (21 atoms, 48 k-points, bands at 29 k-points): 18 s on 4 vCPUs (AMD EPYC)"}, {"method": "rVV10", "program": "VASP 6.6.1", "values": {"volume": 12.52, "a": 15.199, "b": 3.756, "c": 9.314, "β": 98.68}, "minus_measured": {"volume": 0.32, "a": 0.089, "b": 0.012, "c": 0.145, "β": -0.3}, "volume_above_measured_percent": 2.6}, {"method": "vdW-DF-cx", "program": "VASP 6.6.1", "values": {"volume": 12.18, "a": 15.094, "b": 3.738, "c": 9.178, "β": 98.94}, "minus_measured": {"volume": -0.02, "a": -0.016, "b": -0.006, "c": 0.009, "β": -0.04}, "volume_above_measured_percent": -0.2}, {"method": "vdW-DF2", "program": "VASP 6.6.1", "values": {"volume": 12.92, "a": 15.419, "b": 3.776, "c": 9.436, "β": 98.83}, "minus_measured": {"volume": 0.72, "a": 0.309, "b": 0.032, "c": 0.267, "β": -0.15}, "volume_above_measured_percent": 5.9}, {"method": "vdW-DF3-opt2", "program": "VASP 6.6.1", "values": {"volume": 12.21, "a": 15.09, "b": 3.734, "c": 9.209, "β": 98.79}, "minus_measured": {"volume": 0.01, "a": -0.02, "b": -0.01, "c": 0.04, "β": -0.19}, "volume_above_measured_percent": 0.1}], "meta-GGAs": [{"method": "LAK", "program": "VASP 6.6.1", "values": {"volume": 12.37, "a": 15.179, "b": 3.733, "c": 9.274, "β": 98.74}, "minus_measured": {"volume": 0.17, "a": 0.069, "b": -0.011, "c": 0.105, "β": -0.24}, "volume_above_measured_percent": 1.4}, {"method": "MS2", "program": "VASP 6.6.1", "values": {"volume": 12.18, "a": 15.1, "b": 3.733, "c": 9.187, "β": 98.85}, "minus_measured": {"volume": -0.02, "a": -0.01, "b": -0.011, "c": 0.018, "β": -0.13}, "volume_above_measured_percent": -0.1}, {"method": "revTPSS", "program": "VASP 6.6.1", "values": {"volume": 12.35, "a": 15.176, "b": 3.761, "c": 9.196, "β": 98.8}, "minus_measured": {"volume": 0.15, "a": 0.066, "b": 0.017, "c": 0.027, "β": -0.18}, "volume_above_measured_percent": 1.2}, {"method": "r²SCAN", "program": "our DFT code", "values": {"volume": 12.18, "a": 15.103, "b": 3.727, "c": 9.204, "β": 98.97}, "minus_measured": {"volume": -0.02, "a": -0.007, "b": -0.017, "c": 0.035, "β": -0.01}, "volume_above_measured_percent": -0.1, "vCPU_hours": 0.16, "longest_run": "Our DFT code, r²SCAN relaxation (21 atoms, 48 k-points, 6 steps): 33 s on 4 vCPUs (Intel Xeon Platinum 8488C)"}, {"method": "r²SCAN", "program": "VASP 6.6.1", "values": {"volume": 12.17, "a": 15.088, "b": 3.725, "c": 9.202, "β": 98.88}, "minus_measured": {"volume": -0.03, "a": -0.022, "b": -0.019, "c": 0.033, "β": -0.1}, "volume_above_measured_percent": -0.3}, {"method": "r²SCAN", "program": "ABINIT 10.8.3", "values": {"volume": 12.25, "a": 15.147, "b": 3.733, "c": 9.215, "β": 98.94}, "minus_measured": {"volume": 0.05, "a": 0.037, "b": -0.011, "c": 0.046, "β": -0.04}, "volume_above_measured_percent": 0.5}, {"method": "r²SCAN+D3", "program": "our DFT code", "values": {"volume": 12.05, "a": 15.005, "b": 3.718, "c": 9.18, "β": 98.8}, "minus_measured": {"volume": -0.15, "a": -0.105, "b": -0.026, "c": 0.011, "β": -0.18}, "volume_above_measured_percent": -1.2, "vCPU_hours": 0.14, "longest_run": "Our DFT code, r²SCAN+D3 single point (21 atoms, 48 k-points, spin-polarised): 18 s on 4 vCPUs (AMD EPYC)"}, {"method": "r²SCAN+D4", "program": "our DFT code", "values": {"volume": 12.1, "a": 15.052, "b": 3.72, "c": 9.186, "β": 98.85}, "minus_measured": {"volume": -0.1, "a": -0.058, "b": -0.024, "c": 0.017, "β": -0.13}, "volume_above_measured_percent": -0.8, "vCPU_hours": 0.19, "longest_run": "Our DFT code, r²SCAN+D4 single point with band energies (21 atoms, 48 k-points, bands at 90 k-points): 19 s on 16 vCPUs (Intel Xeon)"}, {"method": "r²SCAN+rVV10", "program": "our DFT code", "values": {"volume": 12.08, "a": 15.027, "b": 3.721, "c": 9.184, "β": 98.82}, "minus_measured": {"volume": -0.12, "a": -0.083, "b": -0.023, "c": 0.015, "β": -0.16}, "volume_above_measured_percent": -1.0, "vCPU_hours": 0.12, "longest_run": "Our DFT code, r²SCAN+rVV10 single point (21 atoms, 150 k-points): 24 s on 4 vCPUs (Intel Xeon 6975P-C)"}, {"method": "SCAN", "program": "VASP 6.6.1", "values": {"volume": 12.1, "a": 15.05, "b": 3.72, "c": 9.184, "β": 98.82}, "minus_measured": {"volume": -0.1, "a": -0.06, "b": -0.024, "c": 0.015, "β": -0.16}, "volume_above_measured_percent": -0.8}], "hybrid functionals": [{"method": "B3LYP", "program": "our DFT code", "values": {"volume": 12.38, "a": 15.233, "b": 3.731, "c": 9.265, "β": 99.05}, "minus_measured": {"volume": 0.18, "a": 0.123, "b": -0.013, "c": 0.096, "β": 0.07}, "volume_above_measured_percent": 1.5, "vCPU_hours": 0.54, "longest_run": "Our DFT code, B3LYP relaxation (21 atoms, 15 k-points, 6 steps): 46 s on 16 vCPUs (AMD EPYC)"}, {"method": "HSE06", "program": "our DFT code", "values": {"volume": 12.12, "a": 15.117, "b": 3.72, "c": 9.167, "β": 99.12}, "minus_measured": {"volume": -0.08, "a": 0.007, "b": -0.024, "c": -0.002, "β": 0.14}, "volume_above_measured_percent": -0.7, "vCPU_hours": 0.47, "longest_run": "Our DFT code, HSE06 relaxation (21 atoms, 15 k-points, 7 steps): 37 s on 16 vCPUs (AMD EPYC)"}, {"method": "HSE06", "program": "VASP 6.6.1", "values": {"volume": 12.11, "a": 15.111, "b": 3.72, "c": 9.162, "β": 99.1}, "minus_measured": {"volume": -0.09, "a": 0.001, "b": -0.024, "c": -0.007, "β": 0.12}, "volume_above_measured_percent": -0.7}, {"method": "HSE06+D3", "program": "our DFT code", "values": {"volume": 11.79, "a": 14.884, "b": 3.698, "c": 9.107, "β": 98.77}, "minus_measured": {"volume": -0.41, "a": -0.226, "b": -0.046, "c": -0.062, "β": -0.21}, "volume_above_measured_percent": -3.3, "vCPU_hours": 0.41, "longest_run": "Our DFT code, HSE06+D3 relaxation (21 atoms, 15 k-points, 7 steps): 26 s on 16 vCPUs (AMD EPYC)"}, {"method": "HSEsol", "program": "our DFT code", "values": {"volume": 11.87, "a": 14.991, "b": 3.7, "c": 9.097, "β": 98.98}, "minus_measured": {"volume": -0.33, "a": -0.119, "b": -0.044, "c": -0.072, "β": 0.0}, "volume_above_measured_percent": -2.7, "vCPU_hours": 1.6, "longest_run": "Our DFT code, HSEsol relaxation (21 atoms, 15 k-points, 6 steps): 4.1 min on 16 vCPUs (AMD EPYC)"}, {"method": "PBE0", "program": "our DFT code", "values": {"volume": 12.11, "a": 15.115, "b": 3.719, "c": 9.166, "β": 99.13}, "minus_measured": {"volume": -0.09, "a": 0.005, "b": -0.025, "c": -0.003, "β": 0.15}, "volume_above_measured_percent": -0.7, "vCPU_hours": 0.68, "longest_run": "Our DFT code, PBE0 relaxation (21 atoms, 15 k-points, 7 steps): 61 s on 16 vCPUs (AMD EPYC)"}, {"method": "r²SCAN0", "program": "our DFT code", "values": {"volume": 11.96, "a": 15.028, "b": 3.705, "c": 9.132, "β": 98.95}, "minus_measured": {"volume": -0.24, "a": -0.082, "b": -0.039, "c": -0.037, "β": -0.03}, "volume_above_measured_percent": -2.0, "vCPU_hours": 0.78, "longest_run": "Our DFT code, r²SCAN0 single point with band energies (21 atoms, 25 k-points, bands at 8 k-points): 66 s on 16 vCPUs (Intel Xeon)"}, {"method": "r²SCANh", "program": "our DFT code", "values": {"volume": 12.09, "a": 15.076, "b": 3.717, "c": 9.172, "β": 98.95}, "minus_measured": {"volume": -0.11, "a": -0.034, "b": -0.027, "c": 0.003, "β": -0.03}, "volume_above_measured_percent": -0.9, "vCPU_hours": 0.4, "longest_run": "Our DFT code, r²SCAN relaxation (21 atoms, 48 k-points, 6 steps): 33 s on 4 vCPUs (Intel Xeon Platinum 8488C)"}]}, "without_a_value": [{"methods": ["r²SCAN-L in VASP"], "why": "Our set-up doesn't run it."}, {"methods": ["OFR2 in VASP"], "why": "Our set-up doesn't run it."}]}